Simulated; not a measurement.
{"formula": "NaVSi2O6", "space_group": "C2/c", "property": "cell", "units": {"volume": "Å³ per atom", "a": "Å", "b": "Å", "c": "Å", "β": "degrees"}, "notes": ["The measured volume is a single paper's, mostly at room temperature, and other papers' can differ from it by 1 or 2%.", "A calculated cell leaves out zero-point and thermal expansion, unless its method names them.", "The starting structure is a measured one from the Crystallography Open Database, with 20 atoms in the primitive cell.", "The ground states with a U are in r²SCAN+U (U = 1 eV on V) and PBE+U (U = 2.4 eV on V).", "Each ground state has the lowest of a few collinear magnetic orders, which needn't be the real crystal's.", "The measured cell has been carried to the calculated one's setting, which needn't be its paper's.", "A method without structure_from relaxed the crystal itself. Its time sums all of its runs on this crystal, with any search of magnetic orders. A method with structure_from starts from that ground state, whose runs its time leaves out, and so does one with relaxed_again_from, which then relaxes the crystal by its own method. Runs on elements and free atoms, which many crystals share, are mostly left out too. Machines differ, so like runs' times can differ severalfold. K-points are counted before symmetry."], "notes_on_several_methods": [{"methods": ["LDA", "AM05", "PBEsol", "optB86b-vdW", "rev-vdW-DF2", "vdW-DF-cx", "vdW-DF3-opt2"], "note": "The ground state's runs didn't search the filling of the open d or f shell, so a state of lower energy, perhaps with a gap, may have been missed."}], "measured": [{"quantity": "volume", "value": 10.67, "conditions": "at 296 K", "source": "Ohashi et al., Acta Crystallographica C, 1994; COD 2010143"}, {"quantity": "a", "value": 9.634, "conditions": "at 296 K", "source": "Ohashi et al., Acta Crystallographica C, 1994; COD 2010143"}, {"quantity": "b", "value": 8.741, "conditions": "at 296 K", "source": "Ohashi et al., Acta Crystallographica C, 1994; COD 2010143"}, {"quantity": "c", "value": 5.296, "conditions": "at 296 K", "source": "Ohashi et al., Acta Crystallographica C, 1994; COD 2010143"}, {"quantity": "β", "value": 106.9, "conditions": "at 296 K", "source": "Ohashi et al., Acta Crystallographica C, 1994; COD 2010143"}], "calculated": {"the local density approximation": [{"method": "LDA", "program": "our DFT code", "values": {"volume": 10.26, "a": 9.614, "b": 8.599, "c": 5.193, "β": 107.11}, "minus_measured": {"volume": -0.41, "a": -0.02, "b": -0.142, "c": -0.103, "β": 0.21}, "volume_above_measured_percent": -3.9, "magnetic_order": "ferromagnetic, undecided", "vCPU_hours": 2.5, "longest_run": "Our DFT code, LDA single point (40 atoms, 240 k-points, spin-polarised): 61 s on 16 vCPUs (Intel Xeon)"}], "GGAs": [{"method": "AM05", "program": "VASP 6.6.1", "values": {"volume": 10.75, "a": 9.75, "b": 8.751, "c": 5.274, "β": 107.15}, "minus_measured": {"volume": 0.08, "a": 0.116, "b": 0.01, "c": -0.022, "β": 0.25}, "volume_above_measured_percent": 0.8, "magnetic_order": "ferromagnetic, undecided"}, {"method": "BLYP", "program": "our DFT code", "values": {"volume": 11.3, "a": 9.865, "b": 8.872, "c": 5.406, "β": 107.19}, "minus_measured": {"volume": 0.63, "a": 0.231, "b": 0.131, "c": 0.11, "β": 0.29}, "volume_above_measured_percent": 5.9, "magnetic_order": "antiferromagnetic", "vCPU_hours": 1.5, "longest_run": "Our DFT code, BLYP single point with band energies (40 atoms, 112 k-points, bands at 173 k-points, spin-polarised): 65 s on 16 vCPUs (AMD EPYC)"}, {"method": "PBE", "program": "our DFT code", "values": {"volume": 11.02, "a": 9.783, "b": 8.79, "c": 5.349, "β": 106.67}, "minus_measured": {"volume": 0.35, "a": 0.149, "b": 0.049, "c": 0.053, "β": -0.23}, "volume_above_measured_percent": 3.3, "magnetic_order": "antiferromagnetic", "vCPU_hours": 2.3, "longest_run": "Our DFT code, PBE single point with band energies (40 atoms, 224 k-points, bands at 170 k-points, spin-polarised): 79 s on 16 vCPUs (AMD EPYC)"}, {"method": "PBEsol", "program": "our DFT code", "values": {"volume": 10.63, "a": 9.72, "b": 8.713, "c": 5.253, "β": 107.05}, "minus_measured": {"volume": -0.04, "a": 0.086, "b": -0.028, "c": -0.043, "β": 0.15}, "volume_above_measured_percent": -0.3, "magnetic_order": "ferromagnetic, undecided", "vCPU_hours": 2.7, "longest_run": "Our DFT code, PBEsol single point (40 atoms, 240 k-points, spin-polarised): 54 s on 16 vCPUs (AMD EPYC)"}, {"method": "revPBE", "program": "our DFT code", "values": {"volume": 11.3, "a": 9.861, "b": 8.872, "c": 5.394, "β": 106.72}, "minus_measured": {"volume": 0.63, "a": 0.227, "b": 0.131, "c": 0.098, "β": -0.18}, "volume_above_measured_percent": 5.9, "magnetic_order": "antiferromagnetic", "vCPU_hours": 1.6, "longest_run": "Our DFT code, revPBE single point with band energies (40 atoms, 112 k-points, bands at 173 k-points, spin-polarised): 1.7 min on 16 vCPUs (Intel Xeon)"}, {"method": "RPBE", "program": "our DFT code", "values": {"volume": 11.38, "a": 9.885, "b": 8.895, "c": 5.408, "β": 106.76}, "minus_measured": {"volume": 0.71, "a": 0.251, "b": 0.154, "c": 0.112, "β": -0.14}, "volume_above_measured_percent": 6.7, "magnetic_order": "antiferromagnetic", "vCPU_hours": 2.1, "longest_run": "Our DFT code, RPBE single point with band energies (40 atoms, 112 k-points, bands at 173 k-points, spin-polarised): 99 s on 16 vCPUs (AMD EPYC)"}, {"method": "PBEsol, at 300 K with vibrations, on the crystal relaxed again in that", "program": "Our DFT code; the learned potential PET-OMat", "relaxed_again_from": "r²SCAN+U", "calculation": "quasi-harmonic phonons", "magnetic_order_of_its_ground_state": "antiferromagnetic", "notes": ["Learned potentials only chose its wavevectors and screened its stability."], "values": {"volume": 10.76}, "details": {"volume": "and 10.63 without them"}, "minus_measured": {"volume": 0.09}, "vCPU_hours": 19, "longest_run": "Our DFT code, PBEsol single point (40 atoms, 72 k-points, spin-polarised): 3.3 min on 16 vCPUs (Intel Xeon)"}], "GGAs with dispersion forces": [{"method": "BEEF-vdW", "program": "VASP 6.6.1", "values": {"volume": 11.06, "a": 9.796, "b": 8.797, "c": 5.355, "β": 106.51}, "minus_measured": {"volume": 0.39, "a": 0.162, "b": 0.056, "c": 0.059, "β": -0.39}, "volume_above_measured_percent": 3.7, "magnetic_order": "antiferromagnetic"}, {"method": "optB86b-vdW", "program": "VASP 6.6.1", "values": {"volume": 10.72, "a": 9.74, "b": 8.731, "c": 5.265, "β": 106.68}, "minus_measured": {"volume": 0.05, "a": 0.106, "b": -0.01, "c": -0.031, "β": -0.22}, "volume_above_measured_percent": 0.5, "magnetic_order": "ferromagnetic, undecided"}, {"method": "optB88-vdW", "program": "VASP 6.6.1", "values": {"volume": 10.79, "a": 9.719, "b": 8.714, "c": 5.304, "β": 106.14}, "minus_measured": {"volume": 0.12, "a": 0.085, "b": -0.027, "c": 0.008, "β": -0.76}, "volume_above_measured_percent": 1.1, "magnetic_order": "antiferromagnetic"}, {"method": "PBE+D3", "program": "our DFT code", "values": {"volume": 10.7, "a": 9.699, "b": 8.689, "c": 5.285, "β": 106.1}, "minus_measured": {"volume": 0.03, "a": 0.065, "b": -0.052, "c": -0.011, "β": -0.8}, "volume_above_measured_percent": 0.3, "magnetic_order": "antiferromagnetic", "vCPU_hours": 1.5, "longest_run": "Our DFT code, PBE+D3 relaxation (20 atoms, 175 k-points, spin-polarised, 11 steps): 52 s on 16 vCPUs (Intel Xeon)"}, {"method": "rev-vdW-DF2", "program": "VASP 6.6.1", "values": {"volume": 10.75, "a": 9.749, "b": 8.739, "c": 5.273, "β": 106.81}, "minus_measured": {"volume": 0.08, "a": 0.115, "b": -0.002, "c": -0.023, "β": -0.09}, "volume_above_measured_percent": 0.8, "magnetic_order": "ferromagnetic, undecided"}, {"method": "revPBE+D3", "program": "our DFT code", "values": {"volume": 10.66, "a": 9.684, "b": 8.679, "c": 5.27, "β": 105.68}, "minus_measured": {"volume": -0.01, "a": 0.05, "b": -0.062, "c": -0.026, "β": -1.22}, "volume_above_measured_percent": -0.1, "magnetic_order": "antiferromagnetic", "vCPU_hours": 1.8, "longest_run": "Our DFT code, revPBE+D3 single point with band energies (20 atoms, 224 k-points, bands at 185 k-points, spin-polarised): 60 s on 16 vCPUs (AMD EPYC)"}, {"method": "rVV10", "program": "VASP 6.6.1", "values": {"volume": 10.94, "a": 9.761, "b": 8.757, "c": 5.331, "β": 106.26}, "minus_measured": {"volume": 0.27, "a": 0.127, "b": 0.016, "c": 0.035, "β": -0.64}, "volume_above_measured_percent": 2.5, "magnetic_order": "antiferromagnetic"}, {"method": "vdW-DF-cx", "program": "VASP 6.6.1", "values": {"volume": 10.68, "a": 9.724, "b": 8.723, "c": 5.252, "β": 106.47}, "minus_measured": {"volume": 0.01, "a": 0.09, "b": -0.018, "c": -0.044, "β": -0.43}, "volume_above_measured_percent": 0.1, "magnetic_order": "ferromagnetic, undecided"}, {"method": "vdW-DF2", "program": "VASP 6.6.1", "values": {"volume": 11.3, "a": 9.864, "b": 8.86, "c": 5.404, "β": 106.81}, "minus_measured": {"volume": 0.63, "a": 0.23, "b": 0.119, "c": 0.108, "β": -0.09}, "volume_above_measured_percent": 5.9, "magnetic_order": "antiferromagnetic"}, {"method": "vdW-DF3-opt2", "program": "VASP 6.6.1", "values": {"volume": 10.69, "a": 9.734, "b": 8.721, "c": 5.262, "β": 106.81}, "minus_measured": {"volume": 0.02, "a": 0.1, "b": -0.02, "c": -0.034, "β": -0.09}, "volume_above_measured_percent": 0.2, "magnetic_order": "ferromagnetic, undecided"}], "meta-GGAs": [{"method": "LAK", "program": "VASP 6.6.1", "values": {"volume": 10.77, "a": 9.683, "b": 8.739, "c": 5.322, "β": 106.89}, "minus_measured": {"volume": 0.1, "a": 0.049, "b": -0.002, "c": 0.026, "β": -0.01}, "volume_above_measured_percent": 1.0, "magnetic_order": "antiferromagnetic"}, {"method": "MS2", "program": "VASP 6.6.1", "values": {"volume": 10.66, "a": 9.671, "b": 8.699, "c": 5.298, "β": 107.03}, "minus_measured": {"volume": -0.01, "a": 0.037, "b": -0.042, "c": 0.002, "β": 0.13}, "volume_above_measured_percent": -0.1, "magnetic_order": "ferromagnetic, undecided"}, {"method": "revTPSS", "program": "VASP 6.6.1", "values": {"volume": 10.82, "a": 9.745, "b": 8.739, "c": 5.31, "β": 106.8}, "minus_measured": {"volume": 0.15, "a": 0.111, "b": -0.002, "c": 0.014, "β": -0.1}, "volume_above_measured_percent": 1.5, "magnetic_order": "ferromagnetic, undecided"}, {"method": "r²SCAN", "program": "our DFT code", "values": {"volume": 10.67, "a": 9.655, "b": 8.707, "c": 5.296, "β": 106.63}, "minus_measured": {"volume": 0.0, "a": 0.021, "b": -0.034, "c": 0.0, "β": -0.27}, "volume_above_measured_percent": 0.0, "magnetic_order": "antiferromagnetic", "vCPU_hours": 1.4, "longest_run": "Our DFT code, r²SCAN single point with band energies (20 atoms, 175 k-points, bands at 25 k-points, spin-polarised): 40 s on 16 vCPUs (Intel Xeon)"}, {"method": "r²SCAN", "program": "VASP 6.6.1", "values": {"volume": 10.65, "a": 9.657, "b": 8.7, "c": 5.293, "β": 106.61}, "minus_measured": {"volume": -0.02, "a": 0.023, "b": -0.041, "c": -0.003, "β": -0.29}, "volume_above_measured_percent": -0.1, "magnetic_order": "antiferromagnetic"}, {"method": "r²SCAN+D3", "program": "our DFT code", "values": {"volume": 10.53, "a": 9.617, "b": 8.666, "c": 5.271, "β": 106.43}, "minus_measured": {"volume": -0.14, "a": -0.017, "b": -0.075, "c": -0.025, "β": -0.47}, "volume_above_measured_percent": -1.3, "magnetic_order": "antiferromagnetic", "vCPU_hours": 1.5, "longest_run": "Our DFT code, r²SCAN+D3 single point with band energies (20 atoms, 175 k-points, bands at 107 k-points, spin-polarised): 73 s on 16 vCPUs (AMD EPYC)"}, {"method": "r²SCAN+D4", "program": "our DFT code", "values": {"volume": 10.58, "a": 9.628, "b": 8.679, "c": 5.28, "β": 106.53}, "minus_measured": {"volume": -0.09, "a": -0.006, "b": -0.062, "c": -0.016, "β": -0.37}, "volume_above_measured_percent": -0.9, "magnetic_order": "antiferromagnetic", "vCPU_hours": 1.2, "longest_run": "Our DFT code, r²SCAN+D4 single point with band energies (20 atoms, 175 k-points, bands at 107 k-points, spin-polarised): 35 s on 16 vCPUs (AMD EPYC)"}, {"method": "r²SCAN+rVV10", "program": "our DFT code", "values": {"volume": 10.55, "a": 9.623, "b": 8.67, "c": 5.274, "β": 106.39}, "minus_measured": {"volume": -0.12, "a": -0.011, "b": -0.071, "c": -0.022, "β": -0.51}, "volume_above_measured_percent": -1.1, "magnetic_order": "antiferromagnetic", "vCPU_hours": 1.3, "longest_run": "Our DFT code, r²SCAN+rVV10 single point with band energies (20 atoms, 175 k-points, bands at 25 k-points, spin-polarised): 35 s on 16 vCPUs (AMD EPYC)"}, {"method": "SCAN", "program": "VASP 6.6.1", "values": {"volume": 10.59, "a": 9.632, "b": 8.684, "c": 5.287, "β": 106.65}, "minus_measured": {"volume": -0.08, "a": -0.002, "b": -0.057, "c": -0.009, "β": -0.25}, "volume_above_measured_percent": -0.7, "magnetic_order": "antiferromagnetic"}], "functionals with a Hubbard U": [{"method": "PBE+U", "program": "our DFT code", "values": {"volume": 11.09, "a": 9.782, "b": 8.825, "c": 5.369, "β": 106.85}, "minus_measured": {"volume": 0.42, "a": 0.148, "b": 0.084, "c": 0.073, "β": -0.05}, "volume_above_measured_percent": 4.0, "magnetic_order": "antiferromagnetic", "vCPU_hours": 0.99, "longest_run": "Our DFT code, PBE+U search for the lowest filling of the orbitals (20 atoms, 12 k-points, spin-polarised, light settings): 58 s on 4 vCPUs (AMD EPYC)"}, {"method": "r²SCAN+U", "program": "our DFT code", "values": {"volume": 10.69, "a": 9.657, "b": 8.72, "c": 5.303, "β": 106.69}, "minus_measured": {"volume": 0.02, "a": 0.023, "b": -0.021, "c": 0.007, "β": -0.21}, "volume_above_measured_percent": 0.2, "magnetic_order": "antiferromagnetic", "vCPU_hours": 1.7, "longest_run": "Our DFT code, r²SCAN+U search for the lowest filling of the orbitals (20 atoms, 12 k-points, spin-polarised, light settings): 90 s on 4 vCPUs (AMD EPYC)"}, {"method": "r²SCAN+U, at 300 K with vibrations", "program": "Our DFT code; the learned potential PET-OMat", "structure_from": "r²SCAN+U", "calculation": "quasi-harmonic phonons", "magnetic_order_of_its_ground_state": "antiferromagnetic", "notes": ["Learned potentials only chose its wavevectors and screened its stability."], "values": {"volume": 10.81}, "details": {"volume": "and 10.69 without them"}, "minus_measured": {"volume": 0.14}, "vCPU_hours": 16, "longest_run": "Our DFT code, r²SCAN+U single point (40 atoms, 60 k-points, spin-polarised): 2.6 min on 16 vCPUs (Intel Xeon)"}], "hybrid functionals": [{"method": "B3LYP", "program": "our DFT code", "values": {"volume": 10.96, "a": 9.744, "b": 8.79, "c": 5.359, "β": 107.31}, "minus_measured": {"volume": 0.29, "a": 0.11, "b": 0.049, "c": 0.063, "β": 0.41}, "volume_above_measured_percent": 2.7, "magnetic_order": "antiferromagnetic", "vCPU_hours": 7.7, "longest_run": "Our DFT code, B3LYP single point (20 atoms, 30 k-points, spin-polarised): 5.0 min on 16 vCPUs (AMD EPYC)"}, {"method": "HSE06", "program": "our DFT code", "values": {"volume": 10.72, "a": 9.669, "b": 8.724, "c": 5.313, "β": 106.95}, "minus_measured": {"volume": 0.05, "a": 0.035, "b": -0.017, "c": 0.017, "β": 0.05}, "volume_above_measured_percent": 0.5, "magnetic_order": "antiferromagnetic", "vCPU_hours": 5.9, "longest_run": "Our DFT code, HSE06 single point (20 atoms, 30 k-points, spin-polarised): 4.7 min on 16 vCPUs (AMD EPYC)"}, {"method": "HSE06+D3", "program": "our DFT code", "values": {"volume": 10.41, "a": 9.577, "b": 8.632, "c": 5.257, "β": 106.56}, "minus_measured": {"volume": -0.26, "a": -0.057, "b": -0.109, "c": -0.039, "β": -0.34}, "volume_above_measured_percent": -2.4, "magnetic_order": "antiferromagnetic", "vCPU_hours": 4.5, "longest_run": "Our DFT code, HSE06+D3 single point (20 atoms, 30 k-points, spin-polarised): 2.9 min on 16 vCPUs (AMD EPYC)"}, {"method": "HSEsol", "program": "our DFT code", "values": {"volume": 10.46, "a": 9.592, "b": 8.647, "c": 5.269, "β": 106.75}, "minus_measured": {"volume": -0.21, "a": -0.042, "b": -0.094, "c": -0.027, "β": -0.15}, "volume_above_measured_percent": -1.9, "magnetic_order": "antiferromagnetic", "vCPU_hours": 12, "longest_run": "Our DFT code, HSEsol relaxation (20 atoms, 30 k-points, spin-polarised, 4 steps): 12 min on 16 vCPUs (Intel Xeon)"}, {"method": "PBE0", "program": "our DFT code", "values": {"volume": 10.71, "a": 9.665, "b": 8.721, "c": 5.312, "β": 106.92}, "minus_measured": {"volume": 0.04, "a": 0.031, "b": -0.02, "c": 0.016, "β": 0.02}, "volume_above_measured_percent": 0.4, "magnetic_order": "antiferromagnetic", "vCPU_hours": 5.0, "longest_run": "Our DFT code, PBE0 single point (20 atoms, 30 k-points, spin-polarised): 2.5 min on 16 vCPUs (AMD EPYC)"}, {"method": "r²SCAN0", "program": "our DFT code", "values": {"volume": 10.52, "a": 9.596, "b": 8.675, "c": 5.281, "β": 106.86}, "minus_measured": {"volume": -0.15, "a": -0.038, "b": -0.066, "c": -0.015, "β": -0.04}, "volume_above_measured_percent": -1.4, "magnetic_order": "antiferromagnetic", "vCPU_hours": 6.0, "longest_run": "Our DFT code, r²SCAN0 relaxation (20 atoms, 30 k-points, spin-polarised, 5 steps): 5.0 min on 16 vCPUs (Intel Xeon)"}, {"method": "r²SCANh", "program": "our DFT code", "values": {"volume": 10.6, "a": 9.63, "b": 8.693, "c": 5.291, "β": 106.74}, "minus_measured": {"volume": -0.07, "a": -0.004, "b": -0.048, "c": -0.005, "β": -0.16}, "volume_above_measured_percent": -0.6, "magnetic_order": "antiferromagnetic", "vCPU_hours": 4.3, "longest_run": "Our DFT code, r²SCANh single point (20 atoms, 30 k-points, spin-polarised): 2.1 min on 16 vCPUs (AMD EPYC)"}]}, "without_a_value": [{"methods": ["OFR2 in VASP"], "why": "Our set-up doesn't run it."}, {"methods": ["AFQMC on the volume"], "why": "Our set-up doesn't run it: As it's set up here, AFQMC walks closed shells at one k-point, so it takes only an insulator without moments, and this crystal isn't one."}]}